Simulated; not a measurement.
{"formula": "KSbSe2", "space_group": "P-1", "property": "cell", "units": {"volume": "Å³ per atom", "a": "Å", "b": "Å", "c": "Å", "α": "degrees", "β": "degrees", "γ": "degrees"}, "notes": ["The measured volume is a single paper's, mostly at room temperature, and other papers' can differ from it by 1 or 2%.", "A calculated cell leaves out zero-point and thermal expansion, unless its method names them.", "The starting structure is a measured one from the Crystallography Open Database, with 16 atoms in the primitive cell.", "The measured cell has been carried to the calculated one's setting, which needn't be its paper's.", "A method without structure_from relaxed the crystal itself. Its time sums all of its runs on this crystal, with any search of magnetic orders. A method with structure_from starts from that ground state, whose runs its time leaves out, and so does one with relaxed_again_from, which then relaxes the crystal by its own method. Runs on elements and free atoms, which many crystals share, are mostly left out too. Machines differ, so like runs' times can differ severalfold. K-points are counted before symmetry."], "measured": [{"quantity": "volume", "value": 30.48, "conditions": "at an unlisted temperature", "source": "Zeitschrift für Naturforschung B 32, 1346, 1977; COD 7221206"}, {"quantity": "a", "value": 6.445, "conditions": "at an unlisted temperature", "source": "Zeitschrift für Naturforschung B 32, 1346, 1977; COD 7221206"}, {"quantity": "b", "value": 6.45, "conditions": "at an unlisted temperature", "source": "Zeitschrift für Naturforschung B 32, 1346, 1977; COD 7221206"}, {"quantity": "c", "value": 12.481, "conditions": "at an unlisted temperature", "source": "Zeitschrift für Naturforschung B 32, 1346, 1977; COD 7221206"}, {"quantity": "α", "value": 99.25, "conditions": "at an unlisted temperature", "source": "Zeitschrift für Naturforschung B 32, 1346, 1977; COD 7221206"}, {"quantity": "β", "value": 99.44, "conditions": "at an unlisted temperature", "source": "Zeitschrift für Naturforschung B 32, 1346, 1977; COD 7221206"}, {"quantity": "γ", "value": 103.16, "conditions": "at an unlisted temperature", "source": "Zeitschrift für Naturforschung B 32, 1346, 1977; COD 7221206"}], "calculated": {"the local density approximation": [{"method": "LDA", "program": "our DFT code", "values": {"volume": 28.09, "a": 6.257, "b": 6.242, "c": 12.218, "α": 99.73, "β": 98.89, "γ": 102.81}, "minus_measured": {"volume": -2.39, "a": -0.188, "b": -0.208, "c": -0.263, "α": 0.48, "β": -0.55, "γ": -0.35}, "volume_above_measured_percent": -7.8, "vCPU_hours": 0.32, "longest_run": "Our DFT code, LDA single point with band energies (16 atoms, 24 k-points, bands at 60 k-points): 22 s on 16 vCPUs (Intel Xeon)"}], "GGAs": [{"method": "AM05", "program": "VASP 6.6.1", "values": {"volume": 33.52}, "minus_measured": {"volume": 3.04}, "volume_above_measured_percent": 10.0}, {"method": "BLYP", "program": "our DFT code", "values": {"volume": 37.6}, "minus_measured": {"volume": 7.12}, "volume_above_measured_percent": 23.4, "vCPU_hours": 0.28, "longest_run": "Our DFT code, BLYP single point with band energies (16 atoms, 16 k-points, bands at 95 k-points): 20 s on 16 vCPUs (Intel Xeon)"}, {"method": "PBE", "program": "VASP 6.6.1", "values": {"volume": 34.52}, "minus_measured": {"volume": 4.04}, "volume_above_measured_percent": 13.3}, {"method": "PBE", "program": "our DFT code", "values": {"volume": 34.57}, "minus_measured": {"volume": 4.09}, "volume_above_measured_percent": 13.4, "vCPU_hours": 0.35, "longest_run": "Our DFT code, PBE single point (16 atoms, 24 k-points, spin-polarised): 47 s on 4 vCPUs (Intel Xeon)"}, {"method": "PBEsol", "program": "our DFT code", "values": {"volume": 30.03, "a": 6.423, "b": 6.383, "c": 12.415, "α": 98.97, "β": 99.57, "γ": 102.35}, "minus_measured": {"volume": -0.45, "a": -0.022, "b": -0.067, "c": -0.066, "α": -0.28, "β": 0.13, "γ": -0.81}, "volume_above_measured_percent": -1.5, "vCPU_hours": 0.3, "longest_run": "Our DFT code, PBEsol single point (16 atoms, 24 k-points, spin-polarised): 19 s on 4 vCPUs (AMD EPYC)"}, {"method": "PBEsol", "program": "VASP 6.6.1", "values": {"volume": 30.05, "a": 6.427, "b": 6.366, "c": 12.415, "α": 98.47, "β": 99.76, "γ": 102.01}, "minus_measured": {"volume": -0.43, "a": -0.018, "b": -0.084, "c": -0.066, "α": -0.78, "β": 0.32, "γ": -1.15}, "volume_above_measured_percent": -1.4}, {"method": "revPBE", "program": "our DFT code", "values": {"volume": 37.57}, "minus_measured": {"volume": 7.09}, "volume_above_measured_percent": 23.3, "vCPU_hours": 0.25, "longest_run": "Our DFT code, revPBE single point (16 atoms, 24 k-points, spin-polarised): 19 s on 4 vCPUs (AMD EPYC)"}, {"method": "RPBE", "program": "our DFT code", "values": {"volume": 38.25}, "minus_measured": {"volume": 7.77}, "volume_above_measured_percent": 25.5, "vCPU_hours": 0.46, "longest_run": "Our DFT code, RPBE single point with band energies (16 atoms, 16 k-points, bands at 95 k-points): 37 s on 16 vCPUs (Intel Xeon)"}], "GGAs with dispersion forces": [{"method": "BEEF-vdW", "program": "VASP 6.6.1", "values": {"volume": 35.27}, "minus_measured": {"volume": 4.79}, "volume_above_measured_percent": 15.7}, {"method": "optB86b-vdW", "program": "VASP 6.6.1", "values": {"volume": 30.31, "a": 6.436, "b": 6.414, "c": 12.482, "α": 99.29, "β": 99.38, "γ": 102.94}, "minus_measured": {"volume": -0.17, "a": -0.009, "b": -0.036, "c": 0.001, "α": 0.04, "β": -0.06, "γ": -0.22}, "volume_above_measured_percent": -0.6}, {"method": "optB88-vdW", "program": "VASP 6.6.1", "values": {"volume": 30.9, "a": 6.467, "b": 6.452, "c": 12.526, "α": 99, "β": 98.69, "γ": 102.57}, "minus_measured": {"volume": 0.42, "a": 0.022, "b": 0.002, "c": 0.045, "α": -0.25, "β": -0.75, "γ": -0.59}, "volume_above_measured_percent": 1.4}, {"method": "PBE+D3", "program": "our DFT code", "values": {"volume": 29.74, "a": 6.387, "b": 6.377, "c": 12.42, "α": 99.55, "β": 99.35, "γ": 102.86}, "minus_measured": {"volume": -0.74, "a": -0.058, "b": -0.073, "c": -0.061, "α": 0.3, "β": -0.09, "γ": -0.3}, "volume_above_measured_percent": -2.4, "vCPU_hours": 0.28, "longest_run": "Our DFT code, PBE+D3 single point (16 atoms, 24 k-points, spin-polarised): 19 s on 4 vCPUs (AMD EPYC)"}, {"method": "rev-vdW-DF2", "program": "VASP 6.6.1", "values": {"volume": 30.56, "a": 6.447, "b": 6.428, "c": 12.488, "α": 99.02, "β": 99.05, "γ": 102.61}, "minus_measured": {"volume": 0.08, "a": 0.002, "b": -0.022, "c": 0.007, "α": -0.23, "β": -0.39, "γ": -0.55}, "volume_above_measured_percent": 0.3}, {"method": "revPBE+D3", "program": "our DFT code", "values": {"volume": 29.16, "a": 6.349, "b": 6.331, "c": 12.38, "α": 99.8, "β": 99.83, "γ": 102.92}, "minus_measured": {"volume": -1.32, "a": -0.096, "b": -0.119, "c": -0.101, "α": 0.55, "β": 0.39, "γ": -0.24}, "volume_above_measured_percent": -4.3, "vCPU_hours": 0.38, "longest_run": "Our DFT code, revPBE+D3 single point with band energies (16 atoms, 24 k-points, bands at 106 k-points): 33 s on 16 vCPUs (Intel Xeon)"}, {"method": "rVV10", "program": "VASP 6.6.1", "values": {"volume": 31.28, "a": 6.462, "b": 6.463, "c": 12.621, "α": 98.74, "β": 98.49, "γ": 102.13}, "minus_measured": {"volume": 0.8, "a": 0.017, "b": 0.013, "c": 0.14, "α": -0.51, "β": -0.95, "γ": -1.03}, "volume_above_measured_percent": 2.6}, {"method": "vdW-DF-cx", "program": "VASP 6.6.1", "values": {"volume": 30.03, "a": 6.427, "b": 6.39, "c": 12.463, "α": 99.33, "β": 99.98, "γ": 102.94}, "minus_measured": {"volume": -0.45, "a": -0.018, "b": -0.06, "c": -0.018, "α": 0.08, "β": 0.54, "γ": -0.22}, "volume_above_measured_percent": -1.5}, {"method": "vdW-DF2", "program": "VASP 6.6.1", "values": {"volume": 35.42}, "minus_measured": {"volume": 4.94}, "volume_above_measured_percent": 16.2}, {"method": "vdW-DF3-opt2", "program": "VASP 6.6.1", "values": {"volume": 30.05, "a": 6.413, "b": 6.393, "c": 12.457, "α": 99.35, "β": 99.21, "γ": 102.92}, "minus_measured": {"volume": -0.43, "a": -0.032, "b": -0.057, "c": -0.024, "α": 0.1, "β": -0.23, "γ": -0.24}, "volume_above_measured_percent": -1.4}], "meta-GGAs": [{"method": "LAK", "program": "VASP 6.6.1", "caution": "Some of these results are doubtful; see the notes after them.", "values": {"volume": 33.63}, "minus_measured": {"volume": 3.15}, "volume_above_measured_percent": 10.3, "notes_on_the_results": {"notes": ["Its relaxation moved far from the starting structure, so its bonding may differ from the real crystal's."]}}, {"method": "MS2", "program": "VASP 6.6.1", "caution": "Some of these results are doubtful; see the notes after them.", "values": {"volume": 32.87}, "minus_measured": {"volume": 2.39}, "volume_above_measured_percent": 7.8, "notes_on_the_results": {"notes": ["Its relaxation moved far from the starting structure, so its bonding may differ from the real crystal's."]}}, {"method": "r²SCAN", "program": "our DFT code", "values": {"volume": 31.54, "a": 6.537, "b": 6.531, "c": 12.518, "α": 98.61, "β": 99.11, "γ": 102.94}, "minus_measured": {"volume": 1.06, "a": 0.092, "b": 0.081, "c": 0.037, "α": -0.64, "β": -0.33, "γ": -0.22}, "volume_above_measured_percent": 3.5, "vCPU_hours": 0.46, "longest_run": "Our DFT code, r²SCAN relaxation (16 atoms, 24 k-points, 9 steps): 27 s on 16 vCPUs (Intel Xeon)"}, {"method": "r²SCAN", "program": "VASP 6.6.1", "values": {"volume": 31.58, "a": 6.535, "b": 6.52, "c": 12.51, "α": 98.15, "β": 99.22, "γ": 102.35}, "minus_measured": {"volume": 1.1, "a": 0.09, "b": 0.07, "c": 0.029, "α": -1.1, "β": -0.22, "γ": -0.81}, "volume_above_measured_percent": 3.6}, {"method": "r²SCAN", "program": "ABINIT 10.8.3", "values": {"volume": 31.64, "a": 6.54, "b": 6.522, "c": 12.517, "α": 98.13, "β": 99.26, "γ": 102.36}, "minus_measured": {"volume": 1.16, "a": 0.095, "b": 0.072, "c": 0.036, "α": -1.12, "β": -0.18, "γ": -0.8}, "volume_above_measured_percent": 3.8}, {"method": "r²SCAN+D3", "program": "our DFT code", "values": {"volume": 30.19, "a": 6.433, "b": 6.436, "c": 12.41, "α": 99.37, "β": 99.01, "γ": 103.35}, "minus_measured": {"volume": -0.29, "a": -0.012, "b": -0.014, "c": -0.071, "α": 0.12, "β": -0.43, "γ": 0.19}, "volume_above_measured_percent": -0.9, "vCPU_hours": 0.42, "longest_run": "Our DFT code, r²SCAN+D3 single point with band energies (16 atoms, 24 k-points, bands at 108 k-points): 20 s on 16 vCPUs (Intel Xeon)"}, {"method": "r²SCAN+D4", "program": "our DFT code", "values": {"volume": 30.68, "a": 6.47, "b": 6.472, "c": 12.454, "α": 99.16, "β": 99.04, "γ": 103.27}, "minus_measured": {"volume": 0.2, "a": 0.025, "b": 0.022, "c": -0.027, "α": -0.09, "β": -0.4, "γ": 0.11}, "volume_above_measured_percent": 0.6, "vCPU_hours": 0.64, "longest_run": "Our DFT code, r²SCAN+D4 single point (16 atoms, 24 k-points, spin-polarised): 23 s on 16 vCPUs (Intel Xeon)"}, {"method": "r²SCAN+rVV10", "program": "our DFT code", "values": {"volume": 30.23, "a": 6.435, "b": 6.435, "c": 12.427, "α": 99.34, "β": 99.13, "γ": 103.32}, "minus_measured": {"volume": -0.25, "a": -0.01, "b": -0.015, "c": -0.054, "α": 0.09, "β": -0.31, "γ": 0.16}, "volume_above_measured_percent": -0.8, "vCPU_hours": 0.51, "H100_GPU_hours": 0.00087, "longest_run": "Our DFT code, r²SCAN+rVV10 single point with band energies (16 atoms, 24 k-points, bands at 108 k-points): 2.2 min on 4 vCPUs (Intel Xeon Platinum 8259CL)"}, {"method": "r²SCAN-L", "program": "VASP 6.6.1", "values": {"volume": 31.35, "a": 6.51, "b": 6.498, "c": 12.505, "α": 98.31, "β": 98.97, "γ": 102.38}, "minus_measured": {"volume": 0.87, "a": 0.065, "b": 0.048, "c": 0.024, "α": -0.94, "β": -0.47, "γ": -0.78}, "volume_above_measured_percent": 2.9}, {"method": "SCAN", "program": "VASP 6.6.1", "values": {"volume": 31.07, "a": 6.494, "b": 6.477, "c": 12.499, "α": 98.61, "β": 99.08, "γ": 102.68}, "minus_measured": {"volume": 0.59, "a": 0.049, "b": 0.027, "c": 0.018, "α": -0.64, "β": -0.36, "γ": -0.48}, "volume_above_measured_percent": 1.9}], "hybrid functionals": [{"method": "B3LYP", "program": "our DFT code", "values": {"volume": 36.04}, "minus_measured": {"volume": 5.56}, "volume_above_measured_percent": 18.2, "vCPU_hours": 3.4, "longest_run": "Our DFT code, B3LYP relaxation (16 atoms, 18 k-points, 11 steps): 4.3 min on 32 vCPUs (AMD EPYC)"}, {"method": "HSE06", "program": "our DFT code", "values": {"volume": 33.79}, "minus_measured": {"volume": 3.31}, "volume_above_measured_percent": 10.9, "vCPU_hours": 3.5, "longest_run": "Our DFT code, HSE06 relaxation (16 atoms, 18 k-points, 11 steps): 4.4 min on 32 vCPUs (Intel Xeon)"}, {"method": "HSE06", "program": "VASP 6.6.1", "caution": "Some of these results are doubtful; see the notes after them.", "values": {"volume": 33.95}, "minus_measured": {"volume": 3.47}, "volume_above_measured_percent": 11.4, "notes_on_the_results": {"notes": ["Its relaxation moved far from the starting structure, so its bonding may differ from the real crystal's."]}}, {"method": "HSE06+D3", "program": "our DFT code", "values": {"volume": 28.43, "a": 6.286, "b": 6.295, "c": 12.227, "α": 99.65, "β": 99, "γ": 103.14}, "minus_measured": {"volume": -2.05, "a": -0.159, "b": -0.155, "c": -0.254, "α": 0.4, "β": -0.44, "γ": -0.02}, "volume_above_measured_percent": -6.7, "vCPU_hours": 1.7, "longest_run": "Our DFT code, HSE06+D3 relaxation (16 atoms, 18 k-points, 7 steps): 1.9 min on 16 vCPUs (Intel Xeon)"}, {"method": "HSEsol", "program": "our DFT code", "values": {"volume": 30.11, "a": 6.413, "b": 6.418, "c": 12.366, "α": 98.48, "β": 99.25, "γ": 102.38}, "minus_measured": {"volume": -0.37, "a": -0.032, "b": -0.032, "c": -0.115, "α": -0.77, "β": -0.19, "γ": -0.78}, "volume_above_measured_percent": -1.2, "vCPU_hours": 4.6, "longest_run": "Our DFT code, HSEsol relaxation (16 atoms, 18 k-points, 6 steps): 5.5 min on 32 vCPUs (AMD EPYC)"}, {"method": "PBE0", "program": "our DFT code", "values": {"volume": 33.7}, "minus_measured": {"volume": 3.22}, "volume_above_measured_percent": 10.6, "vCPU_hours": 2.6, "longest_run": "Our DFT code, PBE0 relaxation (16 atoms, 18 k-points, 12 steps): 2.2 min on 32 vCPUs (AMD EPYC)"}, {"method": "r²SCAN0", "program": "our DFT code", "values": {"volume": 31.28, "a": 6.507, "b": 6.522, "c": 12.457, "α": 98.27, "β": 99.03, "γ": 102.69}, "minus_measured": {"volume": 0.8, "a": 0.062, "b": 0.072, "c": -0.024, "α": -0.98, "β": -0.41, "γ": -0.47}, "volume_above_measured_percent": 2.6, "vCPU_hours": 1.7, "longest_run": "Our DFT code, r²SCAN0 relaxation (16 atoms, 18 k-points, 6 steps): 66 s on 32 vCPUs (AMD EPYC)"}, {"method": "r²SCANh", "program": "our DFT code", "values": {"volume": 31.39, "a": 6.513, "b": 6.529, "c": 12.489, "α": 98.5, "β": 99, "γ": 102.82}, "minus_measured": {"volume": 0.91, "a": 0.068, "b": 0.079, "c": 0.008, "α": -0.75, "β": -0.44, "γ": -0.34}, "volume_above_measured_percent": 3.0, "vCPU_hours": 1.6, "longest_run": "Our DFT code, r²SCANh relaxation (16 atoms, 18 k-points, 5 steps): 56 s on 32 vCPUs (AMD EPYC)"}]}, "without_a_value": [{"methods": ["OFR2 in VASP"], "why": "Our set-up doesn't run it."}], "notes_on_the_results": {"notes_on_several_methods": [{"methods": ["AM05", "BLYP", "PBE", "revPBE", "RPBE", "BEEF-vdW", "vdW-DF2", "B3LYP", "HSE06 in our DFT code", "PBE0"], "note": "Its relaxed structure has space group P2/c."}]}}